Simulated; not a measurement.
{"formula": "NdB6", "space_group": "Pm-3m", "property": "cell", "units": {"volume": "Å³ per atom", "a": "Å"}, "notes": ["The measured volume is a single paper's, mostly at room temperature, and other papers' can differ from it by 1 or 2%.", "A calculated cell leaves out zero-point and thermal expansion, unless its method names them.", "The starting structure is a measured one from the Crystallography Open Database, with 7 atoms in the primitive cell.", "Our PAW files hold the 4f electrons of Nd in the core, as those of a trivalent ion, so its 4f moments and levels are left out unless a method treats that shell by name.", "A method without structure_from relaxed the crystal itself. Its time sums all of its runs on this crystal, with any search of magnetic orders. A method with structure_from starts from that ground state, whose runs its time leaves out, and so does one with relaxed_again_from, which then relaxes the crystal by its own method. Runs on elements and free atoms, which many crystals share, are mostly left out too. Machines differ, so like runs' times can differ severalfold. K-points are counted before symmetry."], "measured": [{"quantity": "volume", "value": 10.05, "conditions": "at an unlisted temperature", "source": "Blum and Bertaut, Acta Crystallographica 7, 81, 1954; COD 2311004"}, {"quantity": "a", "value": 4.128, "conditions": "at an unlisted temperature", "source": "Blum and Bertaut, Acta Crystallographica 7, 81, 1954; COD 2311004"}], "calculated": {"the local density approximation": [{"method": "LDA", "program": "our DFT code", "values": {"volume": 9.68, "a": 4.077}, "minus_measured": {"volume": -0.37, "a": -0.051}, "volume_above_measured_percent": -3.6, "vCPU_hours": 0.016, "longest_run": "Our DFT code, LDA relaxation (7 atoms, 9×9×9 k-mesh, 6 steps): 5 s on 4 vCPUs (AMD EPYC)"}], "GGAs": [{"method": "AM05", "program": "VASP 6.6.1", "values": {"volume": 9.9, "a": 4.108}, "minus_measured": {"volume": -0.15, "a": -0.02}, "volume_above_measured_percent": -1.4}, {"method": "BLYP", "program": "our DFT code", "values": {"volume": 10.32, "a": 4.164}, "minus_measured": {"volume": 0.27, "a": 0.036}, "volume_above_measured_percent": 2.7, "vCPU_hours": 0.021, "longest_run": "Our DFT code, BLYP relaxation (7 atoms, 9×9×9 k-mesh, 6 steps): 5 s on 4 vCPUs (AMD EPYC)"}, {"method": "PBE", "program": "VASP 6.6.1", "values": {"volume": 10.08, "a": 4.133}, "minus_measured": {"volume": 0.03, "a": 0.005}, "volume_above_measured_percent": 0.3}, {"method": "PBE", "program": "our DFT code", "values": {"volume": 10.1, "a": 4.135}, "minus_measured": {"volume": 0.05, "a": 0.007}, "volume_above_measured_percent": 0.5, "vCPU_hours": 0.018, "longest_run": "Our DFT code, PBE relaxation (7 atoms, 9×9×9 k-mesh, 5 steps): 6 s on 4 vCPUs (AMD EPYC)"}, {"method": "PBEsol", "program": "our DFT code", "values": {"volume": 9.92, "a": 4.111}, "minus_measured": {"volume": -0.13, "a": -0.017}, "volume_above_measured_percent": -1.3, "vCPU_hours": 0.024, "longest_run": "Our DFT code, PBEsol relaxation (7 atoms, 9×9×9 k-mesh, 4 steps): 11 s on 4 vCPUs (AMD EPYC)"}, {"method": "PBEsol", "program": "VASP 6.6.1", "values": {"volume": 9.91, "a": 4.109}, "minus_measured": {"volume": -0.14, "a": -0.019}, "volume_above_measured_percent": -1.4}, {"method": "revPBE", "program": "our DFT code", "values": {"volume": 10.25, "a": 4.156}, "minus_measured": {"volume": 0.2, "a": 0.028}, "volume_above_measured_percent": 2.0, "vCPU_hours": 0.02, "longest_run": "Our DFT code, revPBE relaxation (7 atoms, 9×9×9 k-mesh, 6 steps): 6 s on 4 vCPUs (AMD EPYC)"}, {"method": "RPBE", "program": "our DFT code", "values": {"volume": 10.3, "a": 4.162}, "minus_measured": {"volume": 0.25, "a": 0.034}, "volume_above_measured_percent": 2.5, "vCPU_hours": 0.031, "longest_run": "Our DFT code, RPBE relaxation (7 atoms, 9×9×9 k-mesh, 6 steps): 16 s on 4 vCPUs (AMD EPYC)"}], "GGAs with dispersion forces": [{"method": "BEEF-vdW", "program": "VASP 6.6.1", "values": {"volume": 10.09, "a": 4.134}, "minus_measured": {"volume": 0.04, "a": 0.006}, "volume_above_measured_percent": 0.4}, {"method": "optB86b-vdW", "program": "VASP 6.6.1", "values": {"volume": 10.05, "a": 4.128}, "minus_measured": {"volume": 0.0, "a": 0.0}, "volume_above_measured_percent": 0.0}, {"method": "optB88-vdW", "program": "VASP 6.6.1", "values": {"volume": 10.09, "a": 4.133}, "minus_measured": {"volume": 0.04, "a": 0.005}, "volume_above_measured_percent": 0.4}, {"method": "PBE+D3", "program": "our DFT code", "values": {"volume": 9.88, "a": 4.104}, "minus_measured": {"volume": -0.17, "a": -0.024}, "volume_above_measured_percent": -1.7, "vCPU_hours": 0.02, "longest_run": "Our DFT code, PBE+D3 relaxation (7 atoms, 9×9×9 k-mesh, 4 steps): 6 s on 4 vCPUs (AMD EPYC)"}, {"method": "rev-vdW-DF2", "program": "VASP 6.6.1", "values": {"volume": 10.02, "a": 4.123}, "minus_measured": {"volume": -0.03, "a": -0.005}, "volume_above_measured_percent": -0.3}, {"method": "revPBE+D3", "program": "our DFT code", "values": {"volume": 9.83, "a": 4.097}, "minus_measured": {"volume": -0.22, "a": -0.031}, "volume_above_measured_percent": -2.2, "vCPU_hours": 0.022, "longest_run": "Our DFT code, revPBE+D3 relaxation (7 atoms, 9×9×9 k-mesh, 4 steps): 6 s on 4 vCPUs (AMD EPYC)"}, {"method": "rVV10", "program": "VASP 6.6.1", "values": {"volume": 10.14, "a": 4.141}, "minus_measured": {"volume": 0.09, "a": 0.013}, "volume_above_measured_percent": 0.9}, {"method": "vdW-DF-cx", "program": "VASP 6.6.1", "values": {"volume": 10.04, "a": 4.126}, "minus_measured": {"volume": -0.01, "a": -0.002}, "volume_above_measured_percent": -0.1}, {"method": "vdW-DF2", "program": "VASP 6.6.1", "values": {"volume": 10.35, "a": 4.168}, "minus_measured": {"volume": 0.3, "a": 0.04}, "volume_above_measured_percent": 3.0}, {"method": "vdW-DF3-opt2", "program": "VASP 6.6.1", "values": {"volume": 9.98, "a": 4.118}, "minus_measured": {"volume": -0.07, "a": -0.01}, "volume_above_measured_percent": -0.7}], "meta-GGAs": [{"method": "LAK", "program": "VASP 6.6.1", "values": {"volume": 10.16, "a": 4.144}, "minus_measured": {"volume": 0.11, "a": 0.016}, "volume_above_measured_percent": 1.1}, {"method": "MS2", "program": "VASP 6.6.1", "values": {"volume": 9.92, "a": 4.11}, "minus_measured": {"volume": -0.13, "a": -0.018}, "volume_above_measured_percent": -1.3}, {"method": "revTPSS", "program": "VASP 6.6.1", "values": {"volume": 9.94, "a": 4.113}, "minus_measured": {"volume": -0.11, "a": -0.015}, "volume_above_measured_percent": -1.1}, {"method": "r²SCAN", "program": "our DFT code", "values": {"volume": 10.06, "a": 4.129}, "minus_measured": {"volume": 0.01, "a": 0.001}, "volume_above_measured_percent": 0.1, "vCPU_hours": 0.054, "longest_run": "Our DFT code, r²SCAN relaxation (7 atoms, 9×9×9 k-mesh, 5 steps): 18 s on 4 vCPUs (Intel Xeon)"}, {"method": "r²SCAN", "program": "VASP 6.6.1", "values": {"volume": 10.05, "a": 4.127}, "minus_measured": {"volume": 0.0, "a": -0.001}, "volume_above_measured_percent": 0.0}, {"method": "r²SCAN+D3", "program": "our DFT code", "values": {"volume": 9.95, "a": 4.115}, "minus_measured": {"volume": -0.1, "a": -0.013}, "volume_above_measured_percent": -1.0, "vCPU_hours": 0.026, "longest_run": "Our DFT code, r²SCAN+D3 single point with band energies (7 atoms, 686 k-points, bands at 118 k-points): 7 s on 4 vCPUs (AMD EPYC)"}, {"method": "r²SCAN+D4", "program": "our DFT code", "values": {"volume": 9.97, "a": 4.117}, "minus_measured": {"volume": -0.08, "a": -0.011}, "volume_above_measured_percent": -0.8, "vCPU_hours": 0.023, "longest_run": "Our DFT code, r²SCAN+D4 relaxation (7 atoms, 9×9×9 k-mesh, 4 steps): 7 s on 4 vCPUs (AMD EPYC)"}, {"method": "r²SCAN+rVV10", "program": "our DFT code", "values": {"volume": 10.01, "a": 4.123}, "minus_measured": {"volume": -0.04, "a": -0.005}, "volume_above_measured_percent": -0.3, "vCPU_hours": 0.03, "longest_run": "Our DFT code, r²SCAN+rVV10 relaxation (7 atoms, 9×9×9 k-mesh, 5 steps): 8 s on 4 vCPUs (AMD EPYC)"}, {"method": "r²SCAN-L", "program": "VASP 6.6.1", "values": {"volume": 10.05, "a": 4.128}, "minus_measured": {"volume": 0.0, "a": 0.0}, "volume_above_measured_percent": 0.0}, {"method": "SCAN", "program": "VASP 6.6.1", "values": {"volume": 9.97, "a": 4.118}, "minus_measured": {"volume": -0.08, "a": -0.01}, "volume_above_measured_percent": -0.7}], "hybrid functionals": [{"method": "B3LYP", "program": "our DFT code", "values": {"volume": 10.14, "a": 4.141}, "minus_measured": {"volume": 0.09, "a": 0.013}, "volume_above_measured_percent": 0.9, "vCPU_hours": 0.29, "longest_run": "Our DFT code, B3LYP relaxation (7 atoms, 256 k-points, 4 steps): 58 s on 16 vCPUs (AMD EPYC)"}, {"method": "HSE06", "program": "our DFT code", "values": {"volume": 9.99, "a": 4.12}, "minus_measured": {"volume": -0.06, "a": -0.008}, "volume_above_measured_percent": -0.6, "vCPU_hours": 0.18, "longest_run": "Our DFT code, HSE06 relaxation (7 atoms, 256 k-points, 4 steps): 30 s on 16 vCPUs (AMD EPYC)"}, {"method": "HSE06+D3", "program": "our DFT code", "values": {"volume": 9.73, "a": 4.083}, "minus_measured": {"volume": -0.32, "a": -0.045}, "volume_above_measured_percent": -3.2, "vCPU_hours": 0.41, "longest_run": "Our DFT code, HSE06+D3 relaxation (7 atoms, 256 k-points, 5 steps): 84 s on 16 vCPUs (Intel Xeon)"}, {"method": "HSEsol", "program": "our DFT code", "values": {"volume": 9.86, "a": 4.102}, "minus_measured": {"volume": -0.19, "a": -0.026}, "volume_above_measured_percent": -1.8, "vCPU_hours": 0.27, "longest_run": "Our DFT code, HSEsol relaxation (7 atoms, 256 k-points, 5 steps): 54 s on 16 vCPUs (Intel Xeon)"}, {"method": "PBE0", "program": "our DFT code", "values": {"volume": 9.98, "a": 4.118}, "minus_measured": {"volume": -0.07, "a": -0.01}, "volume_above_measured_percent": -0.7, "vCPU_hours": 0.46, "longest_run": "Our DFT code, PBE0 relaxation (7 atoms, 256 k-points, 4 steps): 96 s on 16 vCPUs (Intel Xeon)"}, {"method": "r²SCAN0", "program": "our DFT code", "values": {"volume": 9.97, "a": 4.117}, "minus_measured": {"volume": -0.08, "a": -0.011}, "volume_above_measured_percent": -0.8, "vCPU_hours": 0.24, "longest_run": "Our DFT code, r²SCAN0 relaxation (7 atoms, 256 k-points, 4 steps): 47 s on 16 vCPUs (Intel Xeon)"}, {"method": "r²SCANh", "program": "our DFT code", "values": {"volume": 10.02, "a": 4.124}, "minus_measured": {"volume": -0.03, "a": -0.004}, "volume_above_measured_percent": -0.3, "vCPU_hours": 0.17, "longest_run": "Our DFT code, r²SCANh relaxation (7 atoms, 256 k-points, 4 steps): 30 s on 16 vCPUs (AMD EPYC)"}]}, "without_a_value": [{"methods": ["HSE06 in VASP"], "why": "Our set-up doesn't run it."}, {"methods": ["r²SCAN in ABINIT"], "why": "Our set-up doesn't run it."}, {"methods": ["OFR2 in VASP"], "why": "Our set-up doesn't run it."}]}